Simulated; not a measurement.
{"formula": "AlN", "space_group": "P6_3mc", "property": "stiffness", "units": {"bulk modulus": "GPa", "isotropic shear modulus": "GPa", "isotropic Young's modulus": "GPa", "elastic constant C₁₁": "GPa", "elastic constant C₁₂": "GPa", "elastic constant C₁₃": "GPa", "elastic constant C₃₃": "GPa", "elastic constant C₄₄": "GPa", "elastic constant C₆₆": "GPa", "hardness": "GPa"}, "notes": ["Crystals usually soften as they warm, so a modulus that is measured at room temperature tends to lie below the true one at 0 K.", "A hardness depends on the load, and on the sample's defects and grain size.", "The starting structure is a measured one from the Crystallography Open Database, with 4 atoms in the primitive cell.", "A method without structure_from relaxed the crystal itself. Its time sums all of its runs on this crystal, with any search of magnetic orders. A method with structure_from starts from that ground state, whose runs its time leaves out, and so does one with relaxed_again_from, which then relaxes the crystal by its own method. Runs on elements and free atoms, which many crystals share, are mostly left out too. Machines differ, so like runs' times can differ severalfold. K-points are counted before symmetry."], "measured": [{"quantity": "bulk modulus", "value": 211, "source": "quoted by Toher et al., arXiv:1611.05714, 2016"}, {"quantity": "isotropic shear modulus", "value": 130, "conditions": "at 295 K, by ultrasonic pulse-echo overlap, on a polycrystalline ceramic", "source": "Dodd et al., Journal of Materials Science, 2001"}, {"quantity": "isotropic Young's modulus", "value": 320, "conditions": "at 295 K, by ultrasonic pulse-echo overlap, on a polycrystalline ceramic", "source": "Dodd et al., Journal of Materials Science, 2001"}, {"quantity": "isotropic Poisson's ratio", "value": 0.234, "conditions": "at 295 K, by ultrasonic pulse-echo overlap, on a polycrystalline ceramic", "source": "Dodd et al., Journal of Materials Science, 2001"}, {"quantity": "elastic constant C₁₁", "value": 410.5, "conditions": "at room temperature, by vibrational spectroscopy, on a single crystal", "source": "quoted by Yousefpour and Bhattacharya, arXiv:2612.09144, 2026"}, {"quantity": "elastic constant C₁₂", "value": 148.5, "conditions": "at room temperature, by vibrational spectroscopy, on a single crystal", "source": "quoted by Yousefpour and Bhattacharya, arXiv:2612.09144, 2026"}, {"quantity": "elastic constant C₁₃", "value": 98.9, "conditions": "at room temperature, by vibrational spectroscopy, on a single crystal", "source": "quoted by Yousefpour and Bhattacharya, arXiv:2612.09144, 2026"}, {"quantity": "elastic constant C₃₃", "value": 388.5, "conditions": "at room temperature, by vibrational spectroscopy, on a single crystal", "source": "quoted by Yousefpour and Bhattacharya, arXiv:2612.09144, 2026"}, {"quantity": "elastic constant C₄₄", "value": 124.6, "conditions": "at room temperature, by vibrational spectroscopy, on a single crystal", "source": "quoted by Yousefpour and Bhattacharya, arXiv:2612.09144, 2026"}, {"quantity": "elastic constant C₆₆", "value": 130, "source": "quoted by Vashishta et al., Journal of Applied Physics, 2011"}, {"quantity": "hardness", "value": 17.7, "conditions": "under a load of 0.5 N, at room temperature, by Vickers indentation, on the (0001) face of a single crystal", "source": "Yonenaga, Chemistry for Sustainable Development, 2001"}], "calculated": {"learned potentials": [{"method": "PET-MAD, Reuss's bound at 300 K, on a structure that the potential relaxed and DFT didn't", "program": "the learned potential PET-MAD", "relaxed_again_from": "r²SCAN", "calculation": "quasi-harmonic phonons in a learned potential", "values": {"bulk modulus": 185}, "details": {"bulk modulus": "and 193.1 at 0 K without vibrations"}, "minus_measured": {"bulk modulus": -26}, "vCPU_hours": 0.13, "longest_run": "The learned potential PET-MAD, relaxation, and quasi-harmonic phonons in supercells (4-atom unit cell): 1.7 min on 4 vCPUs (AMD EPYC)"}, {"method": "PET-OMAD, Reuss's bound at 300 K, on a structure that the potential relaxed and DFT didn't", "program": "the learned potential PET-OMAD", "relaxed_again_from": "r²SCAN", "calculation": "quasi-harmonic phonons in a learned potential", "values": {"bulk modulus": 187}, "details": {"bulk modulus": "and 194.2 at 0 K without vibrations"}, "minus_measured": {"bulk modulus": -24}, "vCPU_hours": 0.073, "longest_run": "The learned potential PET-OMAD, relaxation, and quasi-harmonic phonons in supercells (4-atom unit cell): 52 s on 4 vCPUs (Intel Xeon)"}, {"method": "PET-OMat, Reuss's bound at 300 K, on a structure that the potential relaxed and DFT didn't", "program": "the learned potential PET-OMat", "relaxed_again_from": "r²SCAN", "calculation": "quasi-harmonic phonons in a learned potential", "values": {"bulk modulus": 184}, "details": {"bulk modulus": "and 189.3 at 0 K without vibrations"}, "minus_measured": {"bulk modulus": -27}, "vCPU_hours": 0.082, "longest_run": "The learned potential PET-OMat, relaxation, and quasi-harmonic phonons in supercells (4-atom unit cell): 58 s on 4 vCPUs (Intel Xeon)"}], "the local density approximation": [{"method": "LDA", "program": "our DFT code", "structure_from": "LDA", "calculation": "small strains", "values": {"bulk modulus": 211, "isotropic shear modulus": 124, "isotropic Young's modulus": 312, "isotropic Poisson's ratio": 0.254, "elastic constant C₁₁": 397, "elastic constant C₁₂": 144, "elastic constant C₁₃": 112, "elastic constant C₃₃": 370, "elastic constant C₄₄": 116, "elastic constant C₆₆": 126}, "minus_measured": {"bulk modulus": 0, "isotropic shear modulus": -6, "isotropic Young's modulus": -8, "isotropic Poisson's ratio": 0.02, "elastic constant C₁₁": -14, "elastic constant C₁₂": -4, "elastic constant C₁₃": 13, "elastic constant C₃₃": -18, "elastic constant C₄₄": -9, "elastic constant C₆₆": -4}, "vCPU_hours": 0.029, "longest_run": "Our DFT code, LDA relaxation in a fixed cell for the elastic constants (4 atoms, 600 k-points, 4 steps): 8 s on 4 vCPUs (Intel Xeon)"}], "GGAs": [{"method": "AM05", "program": "VASP 6.6.1", "structure_from": "AM05", "calculation": "small strains", "values": {"bulk modulus": 201, "isotropic shear modulus": 120, "isotropic Young's modulus": 300, "isotropic Poisson's ratio": 0.251, "elastic constant C₁₁": 380, "elastic constant C₁₂": 135, "elastic constant C₁₃": 107, "elastic constant C₃₃": 352, "elastic constant C₄₄": 112, "elastic constant C₆₆": 122}, "minus_measured": {"bulk modulus": -10, "isotropic shear modulus": -10, "isotropic Young's modulus": -20, "isotropic Poisson's ratio": 0.017, "elastic constant C₁₁": -30, "elastic constant C₁₂": -14, "elastic constant C₁₃": 8, "elastic constant C₃₃": -36, "elastic constant C₄₄": -13, "elastic constant C₆₆": -8}}, {"method": "BLYP", "program": "our DFT code", "structure_from": "BLYP", "calculation": "small strains", "values": {"bulk modulus": 186, "isotropic shear modulus": 128, "isotropic Young's modulus": 312, "isotropic Poisson's ratio": 0.22, "elastic constant C₁₁": 376, "elastic constant C₁₂": 114, "elastic constant C₁₃": 82.8, "elastic constant C₃₃": 364, "elastic constant C₄₄": 117, "elastic constant C₆₆": 131}, "minus_measured": {"bulk modulus": -25, "isotropic shear modulus": -2, "isotropic Young's modulus": -8, "isotropic Poisson's ratio": -0.014, "elastic constant C₁₁": -34, "elastic constant C₁₂": -34, "elastic constant C₁₃": -16.1, "elastic constant C₃₃": -24, "elastic constant C₄₄": -8, "elastic constant C₆₆": 1}, "vCPU_hours": 0.047, "longest_run": "Our DFT code, BLYP relaxation in a fixed cell for the elastic constants (4 atoms, 486 k-points, 4 steps): 31 s on 4 vCPUs (Intel Xeon)"}, {"method": "PBE", "program": "our DFT code", "structure_from": "PBE", "calculation": "small strains", "values": {"bulk modulus": 193, "isotropic shear modulus": 120, "isotropic Young's modulus": 299, "isotropic Poisson's ratio": 0.242, "elastic constant C₁₁": 373, "elastic constant C₁₂": 127, "elastic constant C₁₃": 97.8, "elastic constant C₃₃": 352, "elastic constant C₄₄": 112, "elastic constant C₆₆": 123}, "minus_measured": {"bulk modulus": -18, "isotropic shear modulus": -10, "isotropic Young's modulus": -21, "isotropic Poisson's ratio": 0.008, "elastic constant C₁₁": -38, "elastic constant C₁₂": -22, "elastic constant C₁₃": -1.1, "elastic constant C₃₃": -36, "elastic constant C₄₄": -13, "elastic constant C₆₆": -7}, "vCPU_hours": 0.043, "longest_run": "Our DFT code, PBE relaxation in a fixed cell for the elastic constants (4 atoms, 486 k-points, 4 steps): 23 s on 4 vCPUs (Intel Xeon)"}, {"method": "PBEsol", "program": "our DFT code", "structure_from": "PBEsol", "calculation": "small strains", "values": {"bulk modulus": 201, "isotropic shear modulus": 119, "isotropic Young's modulus": 298, "isotropic Poisson's ratio": 0.253, "elastic constant C₁₁": 379, "elastic constant C₁₂": 136, "elastic constant C₁₃": 107, "elastic constant C₃₃": 352, "elastic constant C₄₄": 111, "elastic constant C₆₆": 121}, "minus_measured": {"bulk modulus": -10, "isotropic shear modulus": -11, "isotropic Young's modulus": -22, "isotropic Poisson's ratio": 0.019, "elastic constant C₁₁": -32, "elastic constant C₁₂": -12, "elastic constant C₁₃": 8, "elastic constant C₃₃": -36, "elastic constant C₄₄": -14, "elastic constant C₆₆": -9}, "vCPU_hours": 0.022, "longest_run": "Our DFT code, PBEsol relaxation in a fixed cell for the elastic constants (4 atoms, 486 k-points, 4 steps): 7 s on 4 vCPUs (Intel Xeon)"}, {"method": "PBEsol, Reuss's bound at 300 K, on the crystal relaxed again in that", "program": "Our DFT code; the learned potential PET-OMAD; the learned potential PET-MAD; the learned potential PET-OMat", "relaxed_again_from": "r²SCAN", "calculation": "quasi-harmonic phonons", "notes": ["Learned potentials only chose its wavevectors and screened its stability."], "values": {"bulk modulus": 195}, "details": {"bulk modulus": "and 200.3 at 0 K without vibrations"}, "minus_measured": {"bulk modulus": -16}, "vCPU_hours": 1.4, "longest_run": "Our DFT code, PBEsol single point (16 atoms, 60 k-points): 15 s on 4 vCPUs (Intel Xeon)"}, {"method": "revPBE", "program": "our DFT code", "structure_from": "revPBE", "calculation": "small strains", "values": {"bulk modulus": 187, "isotropic shear modulus": 119, "isotropic Young's modulus": 294, "isotropic Poisson's ratio": 0.238, "elastic constant C₁₁": 364, "elastic constant C₁₂": 122, "elastic constant C₁₃": 93.6, "elastic constant C₃₃": 344, "elastic constant C₄₄": 110, "elastic constant C₆₆": 121}, "minus_measured": {"bulk modulus": -24, "isotropic shear modulus": -11, "isotropic Young's modulus": -26, "isotropic Poisson's ratio": 0.004, "elastic constant C₁₁": -46, "elastic constant C₁₂": -26, "elastic constant C₁₃": -5.3, "elastic constant C₃₃": -44, "elastic constant C₄₄": -15, "elastic constant C₆₆": -9}, "vCPU_hours": 0.042, "longest_run": "Our DFT code, revPBE relaxation in a fixed cell for the elastic constants (4 atoms, 486 k-points, 4 steps): 25 s on 4 vCPUs (Intel Xeon)"}, {"method": "RPBE", "program": "our DFT code", "structure_from": "RPBE", "calculation": "small strains", "values": {"bulk modulus": 186, "isotropic shear modulus": 118, "isotropic Young's modulus": 293, "isotropic Poisson's ratio": 0.237, "elastic constant C₁₁": 362, "elastic constant C₁₂": 120, "elastic constant C₁₃": 91.9, "elastic constant C₃₃": 342, "elastic constant C₄₄": 110, "elastic constant C₆₆": 121}, "minus_measured": {"bulk modulus": -25, "isotropic shear modulus": -12, "isotropic Young's modulus": -27, "isotropic Poisson's ratio": 0.003, "elastic constant C₁₁": -48, "elastic constant C₁₂": -28, "elastic constant C₁₃": -7.0, "elastic constant C₃₃": -46, "elastic constant C₄₄": -15, "elastic constant C₆₆": -9}, "vCPU_hours": 0.06, "longest_run": "Our DFT code, RPBE relaxation in a fixed cell for the elastic constants (4 atoms, 486 k-points, 4 steps): 24 s on 4 vCPUs (Intel Xeon)"}], "GGAs with dispersion forces": [{"method": "BEEF-vdW", "program": "VASP 6.6.1", "structure_from": "BEEF-vdW", "calculation": "small strains", "values": {"bulk modulus": 193, "isotropic shear modulus": 125, "isotropic Young's modulus": 308, "isotropic Poisson's ratio": 0.234, "elastic constant C₁₁": 379, "elastic constant C₁₂": 125, "elastic constant C₁₃": 93.4, "elastic constant C₃₃": 360, "elastic constant C₄₄": 115, "elastic constant C₆₆": 127}, "minus_measured": {"bulk modulus": -18, "isotropic shear modulus": -5, "isotropic Young's modulus": -12, "isotropic Poisson's ratio": 0.0, "elastic constant C₁₁": -32, "elastic constant C₁₂": -24, "elastic constant C₁₃": -5.5, "elastic constant C₃₃": -28, "elastic constant C₄₄": -10, "elastic constant C₆₆": -3}}, {"method": "optB86b-vdW", "program": "VASP 6.6.1", "structure_from": "optB86b-vdW", "calculation": "small strains", "values": {"bulk modulus": 198, "isotropic shear modulus": 122, "isotropic Young's modulus": 303, "isotropic Poisson's ratio": 0.245, "elastic constant C₁₁": 380, "elastic constant C₁₂": 133, "elastic constant C₁₃": 101, "elastic constant C₃₃": 360, "elastic constant C₄₄": 112, "elastic constant C₆₆": 124}, "minus_measured": {"bulk modulus": -13, "isotropic shear modulus": -8, "isotropic Young's modulus": -17, "isotropic Poisson's ratio": 0.011, "elastic constant C₁₁": -30, "elastic constant C₁₂": -16, "elastic constant C₁₃": 2, "elastic constant C₃₃": -28, "elastic constant C₄₄": -13, "elastic constant C₆₆": -6}}, {"method": "optB88-vdW", "program": "VASP 6.6.1", "structure_from": "optB88-vdW", "calculation": "small strains", "values": {"bulk modulus": 197, "isotropic shear modulus": 125, "isotropic Young's modulus": 310, "isotropic Poisson's ratio": 0.238, "elastic constant C₁₁": 384, "elastic constant C₁₂": 129, "elastic constant C₁₃": 95.9, "elastic constant C₃₃": 368, "elastic constant C₄₄": 115, "elastic constant C₆₆": 128}, "minus_measured": {"bulk modulus": -14, "isotropic shear modulus": -5, "isotropic Young's modulus": -10, "isotropic Poisson's ratio": 0.004, "elastic constant C₁₁": -26, "elastic constant C₁₂": -20, "elastic constant C₁₃": -3.0, "elastic constant C₃₃": -20, "elastic constant C₄₄": -10, "elastic constant C₆₆": -2}}, {"method": "PBE+D3", "program": "our DFT code", "structure_from": "PBE+D3", "calculation": "small strains", "values": {"bulk modulus": 201, "isotropic shear modulus": 121, "isotropic Young's modulus": 303, "isotropic Poisson's ratio": 0.249, "elastic constant C₁₁": 382, "elastic constant C₁₂": 136, "elastic constant C₁₃": 105, "elastic constant C₃₃": 357, "elastic constant C₄₄": 113, "elastic constant C₆₆": 123}, "minus_measured": {"bulk modulus": -10, "isotropic shear modulus": -9, "isotropic Young's modulus": -17, "isotropic Poisson's ratio": 0.015, "elastic constant C₁₁": -28, "elastic constant C₁₂": -12, "elastic constant C₁₃": 6, "elastic constant C₃₃": -32, "elastic constant C₄₄": -12, "elastic constant C₆₆": -7}, "vCPU_hours": 0.04, "longest_run": "Our DFT code, PBE+D3 relaxation in a fixed cell for the elastic constants (4 atoms, 600 k-points, 4 steps): 17 s on 4 vCPUs (Intel Xeon)"}, {"method": "rev-vdW-DF2", "program": "VASP 6.6.1", "structure_from": "rev-vdW-DF2", "calculation": "small strains", "values": {"bulk modulus": 198, "isotropic shear modulus": 122, "isotropic Young's modulus": 304, "isotropic Poisson's ratio": 0.243, "elastic constant C₁₁": 380, "elastic constant C₁₂": 131, "elastic constant C₁₃": 99.5, "elastic constant C₃₃": 361, "elastic constant C₄₄": 113, "elastic constant C₆₆": 125}, "minus_measured": {"bulk modulus": -13, "isotropic shear modulus": -8, "isotropic Young's modulus": -16, "isotropic Poisson's ratio": 0.009, "elastic constant C₁₁": -30, "elastic constant C₁₂": -18, "elastic constant C₁₃": 0.6, "elastic constant C₃₃": -28, "elastic constant C₄₄": -12, "elastic constant C₆₆": -5}}, {"method": "revPBE+D3", "program": "our DFT code", "structure_from": "revPBE+D3", "calculation": "small strains", "values": {"bulk modulus": 203, "isotropic shear modulus": 120, "isotropic Young's modulus": 301, "isotropic Poisson's ratio": 0.253, "elastic constant C₁₁": 383, "elastic constant C₁₂": 140, "elastic constant C₁₃": 108, "elastic constant C₃₃": 355, "elastic constant C₄₄": 112, "elastic constant C₆₆": 122}, "minus_measured": {"bulk modulus": -8, "isotropic shear modulus": -10, "isotropic Young's modulus": -19, "isotropic Poisson's ratio": 0.019, "elastic constant C₁₁": -28, "elastic constant C₁₂": -8, "elastic constant C₁₃": 9, "elastic constant C₃₃": -34, "elastic constant C₄₄": -13, "elastic constant C₆₆": -8}, "vCPU_hours": 0.048, "longest_run": "Our DFT code, revPBE+D3 relaxation in a fixed cell for the elastic constants (4 atoms, 600 k-points, 4 steps): 31 s on 4 vCPUs (Intel Xeon)"}, {"method": "rVV10", "program": "VASP 6.6.1", "structure_from": "rVV10", "calculation": "small strains", "values": {"bulk modulus": 190, "isotropic shear modulus": 125, "isotropic Young's modulus": 306, "isotropic Poisson's ratio": 0.231, "elastic constant C₁₁": 375, "elastic constant C₁₂": 121, "elastic constant C₁₃": 88.6, "elastic constant C₃₃": 363, "elastic constant C₄₄": 113, "elastic constant C₆₆": 127}, "minus_measured": {"bulk modulus": -21, "isotropic shear modulus": -5, "isotropic Young's modulus": -14, "isotropic Poisson's ratio": -0.003, "elastic constant C₁₁": -36, "elastic constant C₁₂": -28, "elastic constant C₁₃": -10.3, "elastic constant C₃₃": -26, "elastic constant C₄₄": -12, "elastic constant C₆₆": -3}}, {"method": "vdW-DF-cx", "program": "VASP 6.6.1", "structure_from": "vdW-DF-cx", "calculation": "small strains", "values": {"bulk modulus": 199, "isotropic shear modulus": 120, "isotropic Young's modulus": 299, "isotropic Poisson's ratio": 0.25, "elastic constant C₁₁": 378, "elastic constant C₁₂": 135, "elastic constant C₁₃": 104, "elastic constant C₃₃": 355, "elastic constant C₄₄": 111, "elastic constant C₆₆": 122}, "minus_measured": {"bulk modulus": -12, "isotropic shear modulus": -10, "isotropic Young's modulus": -21, "isotropic Poisson's ratio": 0.016, "elastic constant C₁₁": -32, "elastic constant C₁₂": -14, "elastic constant C₁₃": 5, "elastic constant C₃₃": -34, "elastic constant C₄₄": -14, "elastic constant C₆₆": -8}}, {"method": "vdW-DF2", "program": "VASP 6.6.1", "structure_from": "vdW-DF2", "calculation": "small strains", "values": {"bulk modulus": 181, "isotropic shear modulus": 130, "isotropic Young's modulus": 315, "isotropic Poisson's ratio": 0.211, "elastic constant C₁₁": 374, "elastic constant C₁₂": 108, "elastic constant C₁₃": 74.8, "elastic constant C₃₃": 368, "elastic constant C₄₄": 117, "elastic constant C₆₆": 133}, "minus_measured": {"bulk modulus": -30, "isotropic shear modulus": 0, "isotropic Young's modulus": -5, "isotropic Poisson's ratio": -0.023, "elastic constant C₁₁": -36, "elastic constant C₁₂": -40, "elastic constant C₁₃": -24.1, "elastic constant C₃₃": -20, "elastic constant C₄₄": -8, "elastic constant C₆₆": 3}}, {"method": "vdW-DF3-opt2", "program": "VASP 6.6.1", "structure_from": "vdW-DF3-opt2", "calculation": "small strains", "values": {"bulk modulus": 199, "isotropic shear modulus": 123, "isotropic Young's modulus": 305, "isotropic Poisson's ratio": 0.244, "elastic constant C₁₁": 383, "elastic constant C₁₂": 132, "elastic constant C₁₃": 100, "elastic constant C₃₃": 362, "elastic constant C₄₄": 113, "elastic constant C₆₆": 125}, "minus_measured": {"bulk modulus": -12, "isotropic shear modulus": -7, "isotropic Young's modulus": -15, "isotropic Poisson's ratio": 0.01, "elastic constant C₁₁": -28, "elastic constant C₁₂": -16, "elastic constant C₁₃": 1, "elastic constant C₃₃": -26, "elastic constant C₄₄": -12, "elastic constant C₆₆": -5}}], "meta-GGAs": [{"method": "LAK", "program": "VASP 6.6.1", "structure_from": "LAK", "calculation": "small strains", "values": {"bulk modulus": 208, "isotropic shear modulus": 140, "isotropic Young's modulus": 342, "isotropic Poisson's ratio": 0.226, "elastic constant C₁₁": 415, "elastic constant C₁₂": 131, "elastic constant C₁₃": 97.1, "elastic constant C₃₃": 398, "elastic constant C₄₄": 128, "elastic constant C₆₆": 142}, "minus_measured": {"bulk modulus": -3, "isotropic shear modulus": 10, "isotropic Young's modulus": 22, "isotropic Poisson's ratio": -0.008, "elastic constant C₁₁": 4, "elastic constant C₁₂": -18, "elastic constant C₁₃": -1.8, "elastic constant C₃₃": 10, "elastic constant C₄₄": 3, "elastic constant C₆₆": 12}}, {"method": "MS2", "program": "VASP 6.6.1", "structure_from": "MS2", "calculation": "small strains", "values": {"bulk modulus": 210, "isotropic shear modulus": 128, "isotropic Young's modulus": 320, "isotropic Poisson's ratio": 0.246, "elastic constant C₁₁": 402, "elastic constant C₁₂": 139, "elastic constant C₁₃": 107, "elastic constant C₃₃": 380, "elastic constant C₄₄": 118, "elastic constant C₆₆": 131}, "minus_measured": {"bulk modulus": -1, "isotropic shear modulus": -2, "isotropic Young's modulus": 0, "isotropic Poisson's ratio": 0.012, "elastic constant C₁₁": -8, "elastic constant C₁₂": -10, "elastic constant C₁₃": 8, "elastic constant C₃₃": -8, "elastic constant C₄₄": -7, "elastic constant C₆₆": 1}}, {"method": "OFR2", "program": "VASP 6.6.1", "structure_from": "OFR2", "calculation": "small strains", "values": {"bulk modulus": 202, "isotropic shear modulus": 123, "isotropic Young's modulus": 306, "isotropic Poisson's ratio": 0.248, "elastic constant C₁₁": 386, "elastic constant C₁₂": 136, "elastic constant C₁₃": 103, "elastic constant C₃₃": 366, "elastic constant C₄₄": 112, "elastic constant C₆₆": 125}, "minus_measured": {"bulk modulus": -9, "isotropic shear modulus": -7, "isotropic Young's modulus": -14, "isotropic Poisson's ratio": 0.014, "elastic constant C₁₁": -24, "elastic constant C₁₂": -12, "elastic constant C₁₃": 4, "elastic constant C₃₃": -22, "elastic constant C₄₄": -13, "elastic constant C₆₆": -5}}, {"method": "revTPSS", "program": "VASP 6.6.1", "structure_from": "revTPSS", "calculation": "small strains", "values": {"bulk modulus": 201, "isotropic shear modulus": 120, "isotropic Young's modulus": 300, "isotropic Poisson's ratio": 0.251, "elastic constant C₁₁": 381, "elastic constant C₁₂": 136, "elastic constant C₁₃": 105, "elastic constant C₃₃": 358, "elastic constant C₄₄": 111, "elastic constant C₆₆": 122}, "minus_measured": {"bulk modulus": -10, "isotropic shear modulus": -10, "isotropic Young's modulus": -20, "isotropic Poisson's ratio": 0.017, "elastic constant C₁₁": -30, "elastic constant C₁₂": -12, "elastic constant C₁₃": 6, "elastic constant C₃₃": -30, "elastic constant C₄₄": -14, "elastic constant C₆₆": -8}}, {"method": "r²SCAN", "program": "our DFT code", "structure_from": "r²SCAN", "calculation": "small strains", "values": {"bulk modulus": 210, "isotropic shear modulus": 133, "isotropic Young's modulus": 329, "isotropic Poisson's ratio": 0.239, "elastic constant C₁₁": 408, "elastic constant C₁₂": 138, "elastic constant C₁₃": 105, "elastic constant C₃₃": 384, "elastic constant C₄₄": 123, "elastic constant C₆₆": 135}, "minus_measured": {"bulk modulus": -1, "isotropic shear modulus": 3, "isotropic Young's modulus": 9, "isotropic Poisson's ratio": 0.005, "elastic constant C₁₁": -2, "elastic constant C₁₂": -10, "elastic constant C₁₃": 6, "elastic constant C₃₃": -4, "elastic constant C₄₄": -2, "elastic constant C₆₆": 5}, "vCPU_hours": 0.15, "longest_run": "Our DFT code, r²SCAN relaxation in a fixed cell for the elastic constants (4 atoms, 600 k-points, 4 steps): 49 s on 4 vCPUs (Intel Xeon)"}, {"method": "r²SCAN", "program": "VASP 6.6.1", "structure_from": "r²SCAN", "calculation": "small strains", "values": {"bulk modulus": 212, "isotropic shear modulus": 134, "isotropic Young's modulus": 332, "isotropic Poisson's ratio": 0.239, "elastic constant C₁₁": 412, "elastic constant C₁₂": 138, "elastic constant C₁₃": 105, "elastic constant C₃₃": 387, "elastic constant C₄₄": 124, "elastic constant C₆₆": 137}, "minus_measured": {"bulk modulus": 1, "isotropic shear modulus": 4, "isotropic Young's modulus": 12, "isotropic Poisson's ratio": 0.005, "elastic constant C₁₁": 2, "elastic constant C₁₂": -10, "elastic constant C₁₃": 6, "elastic constant C₃₃": -2, "elastic constant C₄₄": -1, "elastic constant C₆₆": 7}}, {"method": "r²SCAN+D3", "program": "our DFT code", "structure_from": "r²SCAN+D3", "calculation": "small strains", "values": {"bulk modulus": 214, "isotropic shear modulus": 133, "isotropic Young's modulus": 331, "isotropic Poisson's ratio": 0.243, "elastic constant C₁₁": 413, "elastic constant C₁₂": 142, "elastic constant C₁₃": 109, "elastic constant C₃₃": 386, "elastic constant C₄₄": 124, "elastic constant C₆₆": 135}, "minus_measured": {"bulk modulus": 3, "isotropic shear modulus": 3, "isotropic Young's modulus": 11, "isotropic Poisson's ratio": 0.009, "elastic constant C₁₁": 2, "elastic constant C₁₂": -6, "elastic constant C₁₃": 10, "elastic constant C₃₃": -2, "elastic constant C₄₄": -1, "elastic constant C₆₆": 5}, "vCPU_hours": 0.089, "longest_run": "Our DFT code, r²SCAN+D3 relaxation in a fixed cell for the elastic constants (4 atoms, 600 k-points, 4 steps): 46 s on 4 vCPUs (Intel Xeon)"}, {"method": "r²SCAN+D4", "program": "our DFT code", "structure_from": "r²SCAN+D4", "calculation": "small strains", "values": {"bulk modulus": 213, "isotropic shear modulus": 133, "isotropic Young's modulus": 331, "isotropic Poisson's ratio": 0.242, "elastic constant C₁₁": 413, "elastic constant C₁₂": 141, "elastic constant C₁₃": 108, "elastic constant C₃₃": 386, "elastic constant C₄₄": 124, "elastic constant C₆₆": 136}, "minus_measured": {"bulk modulus": 2, "isotropic shear modulus": 3, "isotropic Young's modulus": 11, "isotropic Poisson's ratio": 0.008, "elastic constant C₁₁": 2, "elastic constant C₁₂": -8, "elastic constant C₁₃": 9, "elastic constant C₃₃": -2, "elastic constant C₄₄": -1, "elastic constant C₆₆": 6}, "vCPU_hours": 0.1, "longest_run": "Our DFT code, r²SCAN+D4 relaxation in a fixed cell for the elastic constants (4 atoms, 600 k-points, 4 steps): 57 s on 4 vCPUs (Intel Xeon)"}, {"method": "r²SCAN+rVV10", "program": "our DFT code", "structure_from": "r²SCAN+rVV10", "calculation": "small strains", "values": {"bulk modulus": 212, "isotropic shear modulus": 132, "isotropic Young's modulus": 328, "isotropic Poisson's ratio": 0.242, "elastic constant C₁₁": 410, "elastic constant C₁₂": 141, "elastic constant C₁₃": 108, "elastic constant C₃₃": 384, "elastic constant C₄₄": 123, "elastic constant C₆₆": 134}, "minus_measured": {"bulk modulus": 1, "isotropic shear modulus": 2, "isotropic Young's modulus": 8, "isotropic Poisson's ratio": 0.008, "elastic constant C₁₁": 0, "elastic constant C₁₂": -8, "elastic constant C₁₃": 9, "elastic constant C₃₃": -4, "elastic constant C₄₄": -2, "elastic constant C₆₆": 4}, "vCPU_hours": 0.081, "longest_run": "Our DFT code, r²SCAN+rVV10 relaxation in a fixed cell for the elastic constants (4 atoms, 600 k-points, 4 steps): 23 s on 4 vCPUs (Intel Xeon)"}, {"method": "r²SCAN, Reuss's bound at 300 K", "program": "Our DFT code; the learned potential PET-OMAD; the learned potential PET-MAD; the learned potential PET-OMat", "structure_from": "r²SCAN", "calculation": "quasi-harmonic phonons", "notes": ["Learned potentials only chose its wavevectors and screened its stability."], "values": {"bulk modulus": 204}, "details": {"bulk modulus": "and 210.1 at 0 K without vibrations"}, "minus_measured": {"bulk modulus": -7}, "vCPU_hours": 3.7, "longest_run": "Our DFT code, r²SCAN single point (16 atoms, 64 k-points): 41 s on 4 vCPUs (Intel Xeon)"}, {"method": "SCAN", "program": "VASP 6.6.1", "structure_from": "SCAN", "calculation": "small strains", "values": {"bulk modulus": 214, "isotropic shear modulus": 135, "isotropic Young's modulus": 335, "isotropic Poisson's ratio": 0.239, "elastic constant C₁₁": 417, "elastic constant C₁₂": 139, "elastic constant C₁₃": 107, "elastic constant C₃₃": 388, "elastic constant C₄₄": 125, "elastic constant C₆₆": 139}, "minus_measured": {"bulk modulus": 3, "isotropic shear modulus": 5, "isotropic Young's modulus": 15, "isotropic Poisson's ratio": 0.005, "elastic constant C₁₁": 6, "elastic constant C₁₂": -10, "elastic constant C₁₃": 8, "elastic constant C₃₃": 0, "elastic constant C₄₄": 0, "elastic constant C₆₆": 9}}], "hybrid functionals": [{"method": "B3LYP", "program": "our DFT code", "structure_from": "B3LYP", "calculation": "small strains in a hybrid", "notes": ["Our DFT code strained the relaxed crystal in B3LYP. Its stresses are corrected for a coarse k-mesh by runs of r²SCAN."], "values": {"bulk modulus": 204, "isotropic shear modulus": 137, "isotropic Young's modulus": 336, "isotropic Poisson's ratio": 0.225, "elastic constant C₁₁": 408, "elastic constant C₁₂": 128, "elastic constant C₁₃": 94.5, "elastic constant C₃₃": 390, "elastic constant C₄₄": 126, "elastic constant C₆₆": 140}, "minus_measured": {"bulk modulus": -7, "isotropic shear modulus": 7, "isotropic Young's modulus": 16, "isotropic Poisson's ratio": -0.009, "elastic constant C₁₁": -2, "elastic constant C₁₂": -20, "elastic constant C₁₃": -4.4, "elastic constant C₃₃": 2, "elastic constant C₄₄": 1, "elastic constant C₆₆": 10}, "vCPU_hours": 0.22, "longest_run": "Our DFT code, B3LYP relaxation in a fixed cell for the elastic constants (4 atoms, 75 k-points, 3 steps): 15 s on 16 vCPUs (Intel Xeon)"}, {"method": "HSE06", "program": "our DFT code", "structure_from": "HSE06", "calculation": "small strains in HSE06", "notes": ["Our DFT code strained the relaxed crystal in HSE06. Its stresses are corrected for a coarse k-mesh by runs of r²SCAN."], "values": {"bulk modulus": 212, "isotropic shear modulus": 131, "isotropic Young's modulus": 326, "isotropic Poisson's ratio": 0.244, "elastic constant C₁₁": 408, "elastic constant C₁₂": 141, "elastic constant C₁₃": 110, "elastic constant C₃₃": 380, "elastic constant C₄₄": 123, "elastic constant C₆₆": 133}, "minus_measured": {"bulk modulus": 1, "isotropic shear modulus": 1, "isotropic Young's modulus": 6, "isotropic Poisson's ratio": 0.01, "elastic constant C₁₁": -2, "elastic constant C₁₂": -8, "elastic constant C₁₃": 11, "elastic constant C₃₃": -8, "elastic constant C₄₄": -2, "elastic constant C₆₆": 3}, "vCPU_hours": 0.23, "longest_run": "Our DFT code, HSE06 relaxation in a fixed cell for the elastic constants (4 atoms, 100 k-points, 3 steps): 17 s on 16 vCPUs (Intel Xeon)"}, {"method": "HSE06+D3", "program": "our DFT code", "structure_from": "HSE06+D3", "calculation": "small strains in HSE06", "notes": ["Our DFT code strained the relaxed crystal in HSE06+D3. Its stresses are corrected for a coarse k-mesh by runs of r²SCAN+rVV10."], "values": {"bulk modulus": 221, "isotropic shear modulus": 132, "isotropic Young's modulus": 330, "isotropic Poisson's ratio": 0.252, "elastic constant C₁₁": 418, "elastic constant C₁₂": 151, "elastic constant C₁₃": 119, "elastic constant C₃₃": 383, "elastic constant C₄₄": 125, "elastic constant C₆₆": 133}, "minus_measured": {"bulk modulus": 10, "isotropic shear modulus": 2, "isotropic Young's modulus": 10, "isotropic Poisson's ratio": 0.018, "elastic constant C₁₁": 8, "elastic constant C₁₂": 2, "elastic constant C₁₃": 20, "elastic constant C₃₃": -6, "elastic constant C₄₄": 0, "elastic constant C₆₆": 3}, "vCPU_hours": 0.6, "longest_run": "Our DFT code, r²SCAN+rVV10 relaxation in a fixed cell for the elastic constants (4 atoms, 600 k-points, 3 steps): 72 s on 4 vCPUs (Intel Xeon)"}, {"method": "HSEsol", "program": "our DFT code", "structure_from": "HSEsol", "calculation": "small strains in a hybrid", "notes": ["Our DFT code strained the relaxed crystal in HSEsol. Its stresses are corrected for a coarse k-mesh by runs of r²SCAN."], "values": {"bulk modulus": 217, "isotropic shear modulus": 131, "isotropic Young's modulus": 327, "isotropic Poisson's ratio": 0.249, "elastic constant C₁₁": 413, "elastic constant C₁₂": 147, "elastic constant C₁₃": 115, "elastic constant C₃₃": 382, "elastic constant C₄₄": 123, "elastic constant C₆₆": 133}, "minus_measured": {"bulk modulus": 6, "isotropic shear modulus": 1, "isotropic Young's modulus": 7, "isotropic Poisson's ratio": 0.015, "elastic constant C₁₁": 2, "elastic constant C₁₂": -2, "elastic constant C₁₃": 16, "elastic constant C₃₃": -6, "elastic constant C₄₄": -2, "elastic constant C₆₆": 3}, "vCPU_hours": 0.26, "longest_run": "Our DFT code, HSEsol relaxation in a fixed cell for the elastic constants (4 atoms, 100 k-points, 3 steps): 18 s on 16 vCPUs (Intel Xeon)"}, {"method": "PBE0", "program": "our DFT code", "structure_from": "PBE0", "calculation": "small strains in a hybrid", "notes": ["Our DFT code strained the relaxed crystal in PBE0. Its stresses are corrected for a coarse k-mesh by runs of r²SCAN."], "values": {"bulk modulus": 213, "isotropic shear modulus": 131, "isotropic Young's modulus": 327, "isotropic Poisson's ratio": 0.244, "elastic constant C₁₁": 408, "elastic constant C₁₂": 141, "elastic constant C₁₃": 110, "elastic constant C₃₃": 380, "elastic constant C₄₄": 123, "elastic constant C₆₆": 134}, "minus_measured": {"bulk modulus": 2, "isotropic shear modulus": 1, "isotropic Young's modulus": 7, "isotropic Poisson's ratio": 0.01, "elastic constant C₁₁": -2, "elastic constant C₁₂": -8, "elastic constant C₁₃": 11, "elastic constant C₃₃": -8, "elastic constant C₄₄": -2, "elastic constant C₆₆": 4}, "vCPU_hours": 0.2, "longest_run": "Our DFT code, PBE0 relaxation in a fixed cell for the elastic constants (4 atoms, 100 k-points, 1 step): 14 s on 16 vCPUs (Intel Xeon)"}, {"method": "r²SCAN0", "program": "our DFT code", "structure_from": "r²SCAN0", "calculation": "small strains in a hybrid", "notes": ["Our DFT code strained the relaxed crystal in r²SCAN0. Its stresses are corrected for a coarse k-mesh by runs of r²SCAN."], "values": {"bulk modulus": 222, "isotropic shear modulus": 139, "isotropic Young's modulus": 345, "isotropic Poisson's ratio": 0.241, "elastic constant C₁₁": 429, "elastic constant C₁₂": 147, "elastic constant C₁₃": 113, "elastic constant C₃₃": 400, "elastic constant C₄₄": 130, "elastic constant C₆₆": 141}, "minus_measured": {"bulk modulus": 11, "isotropic shear modulus": 9, "isotropic Young's modulus": 25, "isotropic Poisson's ratio": 0.007, "elastic constant C₁₁": 18, "elastic constant C₁₂": -2, "elastic constant C₁₃": 14, "elastic constant C₃₃": 12, "elastic constant C₄₄": 5, "elastic constant C₆₆": 11}, "vCPU_hours": 0.25, "longest_run": "Our DFT code, r²SCAN0 relaxation in a fixed cell for the elastic constants (4 atoms, 100 k-points, 3 steps): 16 s on 16 vCPUs (AMD EPYC)"}, {"method": "r²SCANh", "program": "our DFT code", "structure_from": "r²SCANh", "calculation": "small strains in a hybrid", "notes": ["Our DFT code strained the relaxed crystal in r²SCANh. Its stresses are corrected for a coarse k-mesh by runs of r²SCAN."], "values": {"bulk modulus": 215, "isotropic shear modulus": 135, "isotropic Young's modulus": 336, "isotropic Poisson's ratio": 0.24, "elastic constant C₁₁": 417, "elastic constant C₁₂": 142, "elastic constant C₁₃": 109, "elastic constant C₃₃": 390, "elastic constant C₄₄": 126, "elastic constant C₆₆": 138}, "minus_measured": {"bulk modulus": 4, "isotropic shear modulus": 5, "isotropic Young's modulus": 16, "isotropic Poisson's ratio": 0.006, "elastic constant C₁₁": 6, "elastic constant C₁₂": -6, "elastic constant C₁₃": 10, "elastic constant C₃₃": 2, "elastic constant C₄₄": 1, "elastic constant C₆₆": 8}, "vCPU_hours": 0.23, "longest_run": "Our DFT code, r²SCANh relaxation in a fixed cell for the elastic constants (4 atoms, 100 k-points, 3 steps): 17 s on 16 vCPUs (AMD EPYC)"}], "the RPA": [{"method": "RPA", "program": "VASP 6.6.1; our DFT code", "structure_from": "r²SCAN", "calculation": "the RPA on the bulk modulus", "uncertainty_of_the_calculation": {"bulk modulus": 10}, "values": {"bulk modulus": 206}, "minus_measured": {"bulk modulus": -5}}], "quantum Monte Carlo and coupled clusters": [{"method": "AFQMC, under hydrostatic pressure", "program": "Our DFT code; VASP 6.6.1", "structure_from": "r²SCAN", "calculation": "AFQMC on the volume", "qualified_as": {"bulk modulus": "in a supercell of 12 atoms, carried to the infinite crystal by the RPA"}, "uncertainty_of_the_calculation": {"bulk modulus": 13}, "notes": ["Our DFT code calculated the energy by auxiliary-field quantum Monte Carlo (AFQMC) at 9.41, 10.40 and 11.50 Å³ per atom, in a supercell of 12 atoms at one k-point, with a basis made from PBEsol's orbitals. VASP carried it to the infinite crystal by the random-phase approximation (RPA) on Hartree–Fock orbitals. The cell's shape changes as it does under a slight pressure in r²SCAN. At each volume, r²SCAN relaxed the atoms."], "values": {"bulk modulus": 206}, "minus_measured": {"bulk modulus": -5}}]}}